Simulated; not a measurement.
{"formula": "GdAgGe", "space_group": "P-62m", "property": "magnetic order and moments", "units": {}, "notes": ["A real order can be non-collinear, or repeat over a longer distance than any of the few arrangements that are calculated.", "A calculated order is given here only by its sort, so an antiferromagnetic one may have another pattern than the measured one.", "The measured volume is a single paper's, mostly at room temperature, and other papers' can differ from it by 1 or 2%.", "The starting structure is a measured one from the Crystallography Open Database, with 9 atoms in the primitive cell.", "Each ground state has the lowest of a few collinear magnetic orders, which needn't be the real crystal's.", "A method without structure_from relaxed the crystal itself. Its time sums all of its runs on this crystal, with any search of magnetic orders. A method with structure_from starts from that ground state, whose runs its time leaves out, and so does one with relaxed_again_from, which then relaxes the crystal by its own method. Runs on elements and free atoms, which many crystals share, are mostly left out too. Machines differ, so like runs' times can differ severalfold. K-points are counted before symmetry."], "measured": [{"quantity": "magnetic order", "value": "antiferromagnetic", "conditions": "by magnetic susceptibility and heat capacity, on a single crystal, at low temperature", "source": "Ram et al., arXiv:2401.15464, 2024"}], "calculated": {"the local density approximation": [{"method": "LDA, among collinear orders", "program": "our DFT code", "qualified_as": {"magnetic order": "undecided"}, "values": {"magnetic order": "antiferromagnetic"}, "volume_above_measured_percent": -6.0, "vCPU_hours": 2.5, "longest_run": "Our DFT code, LDA single point with band energies (18 atoms, 288 k-points, bands at 170 k-points, spin-polarised): 2.8 min on 16 vCPUs (AMD EPYC)"}], "GGAs": [{"method": "AM05, among collinear orders", "program": "VASP 6.6.1", "qualified_as": {"magnetic order": "undecided"}, "values": {"magnetic order": "ferromagnetic"}, "volume_above_measured_percent": -2.6}, {"method": "BLYP, among collinear orders", "program": "our DFT code", "qualified_as": {"magnetic order": "undecided"}, "values": {"magnetic order": "ferromagnetic"}, "volume_above_measured_percent": 9.3, "vCPU_hours": 2.1, "longest_run": "Our DFT code, BLYP single point (18 atoms, 288 k-points, spin-polarised): 2.6 min on 16 vCPUs (Intel Xeon)"}, {"method": "PBE, among collinear orders", "program": "our DFT code", "qualified_as": {"magnetic order": "undecided"}, "values": {"magnetic order": "antiferromagnetic"}, "volume_above_measured_percent": 2.6, "vCPU_hours": 2.6, "longest_run": "Our DFT code, PBE single point with band energies (18 atoms, 288 k-points, bands at 182 k-points, spin-polarised): 2.6 min on 16 vCPUs (AMD EPYC)"}, {"method": "PBEsol, among collinear orders", "program": "our DFT code", "qualified_as": {"magnetic order": "undecided"}, "values": {"magnetic order": "antiferromagnetic"}, "volume_above_measured_percent": -2.7, "vCPU_hours": 2.5, "longest_run": "Our DFT code, PBEsol single point with band energies (18 atoms, 288 k-points, bands at 30 k-points, spin-polarised): 2.1 min on 16 vCPUs (AMD EPYC)"}, {"method": "revPBE, among collinear orders", "program": "our DFT code", "qualified_as": {"magnetic order": "undecided"}, "values": {"magnetic order": "antiferromagnetic"}, "volume_above_measured_percent": 5.1, "vCPU_hours": 2.2, "longest_run": "Our DFT code, revPBE single point with band energies (18 atoms, 288 k-points, bands at 178 k-points, spin-polarised): 2.4 min on 16 vCPUs (AMD EPYC)"}, {"method": "RPBE, among collinear orders", "program": "our DFT code", "qualified_as": {"magnetic order": "undecided"}, "values": {"magnetic order": "antiferromagnetic"}, "volume_above_measured_percent": 6.1, "vCPU_hours": 3.4, "longest_run": "Our DFT code, RPBE single point with band energies (18 atoms, 288 k-points, bands at 178 k-points, spin-polarised): 4.7 min on 16 vCPUs (Intel Xeon)"}], "GGAs with dispersion forces": [{"method": "BEEF-vdW, among collinear orders", "program": "VASP 6.6.1", "qualified_as": {"magnetic order": "undecided"}, "values": {"magnetic order": "ferromagnetic"}, "volume_above_measured_percent": 5.1}, {"method": "optB86b-vdW, among collinear orders", "program": "VASP 6.6.1", "qualified_as": {"magnetic order": "undecided"}, "values": {"magnetic order": "ferromagnetic"}, "volume_above_measured_percent": -0.3}, {"method": "optB88-vdW, among collinear orders", "program": "VASP 6.6.1", "qualified_as": {"magnetic order": "undecided"}, "values": {"magnetic order": "ferromagnetic"}, "volume_above_measured_percent": 2.0}, {"method": "PBE+D3, among collinear orders", "program": "our DFT code", "qualified_as": {"magnetic order": "undecided"}, "values": {"magnetic order": "antiferromagnetic"}, "volume_above_measured_percent": -2.0, "vCPU_hours": 2.7, "longest_run": "Our DFT code, PBE+D3 single point (18 atoms, 288 k-points, spin-polarised): 2.0 min on 16 vCPUs (AMD EPYC)"}, {"method": "rev-vdW-DF2, among collinear orders", "program": "VASP 6.6.1", "qualified_as": {"magnetic order": "undecided"}, "values": {"magnetic order": "ferromagnetic"}, "volume_above_measured_percent": 0.3}, {"method": "revPBE+D3, among collinear orders", "program": "our DFT code", "qualified_as": {"magnetic order": "undecided"}, "values": {"magnetic order": "antiferromagnetic"}, "volume_above_measured_percent": -3.7, "vCPU_hours": 2.5, "longest_run": "Our DFT code, revPBE+D3 single point with band energies (18 atoms, 288 k-points, bands at 182 k-points, spin-polarised): 2.5 min on 16 vCPUs (AMD EPYC)"}, {"method": "rVV10, among collinear orders", "program": "VASP 6.6.1", "qualified_as": {"magnetic order": "undecided"}, "values": {"magnetic order": "ferromagnetic"}, "volume_above_measured_percent": 4.3}, {"method": "vdW-DF-cx, among collinear orders", "program": "VASP 6.6.1", "qualified_as": {"magnetic order": "undecided"}, "values": {"magnetic order": "ferromagnetic"}, "volume_above_measured_percent": -2.0}, {"method": "vdW-DF2, among collinear orders", "program": "VASP 6.6.1", "qualified_as": {"magnetic order": "undecided"}, "values": {"magnetic order": "ferromagnetic"}, "volume_above_measured_percent": 13.4}, {"method": "vdW-DF3-opt2, among collinear orders", "program": "VASP 6.6.1", "qualified_as": {"magnetic order": "undecided"}, "values": {"magnetic order": "ferromagnetic"}, "volume_above_measured_percent": -0.2}], "meta-GGAs": [{"method": "LAK, among collinear orders", "program": "VASP 6.6.1", "qualified_as": {"magnetic order": "undecided"}, "values": {"magnetic order": "ferrimagnetic"}, "volume_above_measured_percent": 6.5, "notes_on_the_results": {"notes": ["Its ground state is ferrimagnetic by opposed spins, unequal in size or number, on sites that are all alike in the starting structure."]}}, {"method": "r²SCAN+D3, among collinear orders", "program": "our DFT code", "qualified_as": {"magnetic order": "undecided"}, "values": {"magnetic order": "antiferromagnetic"}, "volume_above_measured_percent": -1.2, "vCPU_hours": 2.8, "longest_run": "Our DFT code, r²SCAN+D3 single point with band energies (18 atoms, 288 k-points, bands at 182 k-points, spin-polarised): 2.0 min on 16 vCPUs (AMD EPYC)"}, {"method": "r²SCAN+D4, among collinear orders", "program": "our DFT code", "qualified_as": {"magnetic order": "undecided"}, "values": {"magnetic order": "antiferromagnetic"}, "volume_above_measured_percent": -0.2, "vCPU_hours": 3.4, "longest_run": "Our DFT code, r²SCAN+D4 single point with band energies (18 atoms, 288 k-points, bands at 182 k-points, spin-polarised): 3.6 min on 16 vCPUs (AMD EPYC)"}, {"method": "r²SCAN+rVV10, among collinear orders", "program": "our DFT code", "qualified_as": {"magnetic order": "undecided"}, "values": {"magnetic order": "antiferromagnetic"}, "volume_above_measured_percent": -0.7, "vCPU_hours": 4.2, "longest_run": "Our DFT code, r²SCAN+rVV10 single point with band energies (18 atoms, 288 k-points, bands at 182 k-points, spin-polarised): 5.8 min on 16 vCPUs (AMD EPYC)"}, {"method": "r²SCAN, among collinear orders", "program": "our DFT code", "qualified_as": {"magnetic order": "undecided"}, "values": {"magnetic order": "antiferromagnetic"}, "volume_above_measured_percent": 0.9, "vCPU_hours": 3.5, "longest_run": "Our DFT code, r²SCAN single point with band energies (18 atoms, 288 k-points, bands at 182 k-points, spin-polarised): 2.8 min on 16 vCPUs (AMD EPYC)"}, {"method": "r²SCAN, among collinear orders", "program": "VASP 6.6.1", "qualified_as": {"magnetic order": "undecided"}, "values": {"magnetic order": "antiferromagnetic"}, "volume_above_measured_percent": 0.9}], "hybrid functionals": [{"method": "B3LYP, among a few collinear orders from r²SCAN's search", "program": "our DFT code", "qualified_as": {"magnetic order": "undecided"}, "values": {"magnetic order": "antiferromagnetic"}, "volume_above_measured_percent": 6.4, "vCPU_hours": 49, "longest_run": "Our DFT code, B3LYP relaxation (18 atoms, 32 k-points, spin-polarised, 6 steps): 25 min on 32 vCPUs (AMD EPYC)"}, {"method": "HSE06+D3, among a few collinear orders from r²SCAN's search", "program": "our DFT code", "qualified_as": {"magnetic order": "undecided"}, "values": {"magnetic order": "antiferromagnetic"}, "volume_above_measured_percent": -4.3, "vCPU_hours": 34, "longest_run": "Our DFT code, HSE06+D3 relaxation (18 atoms, 32 k-points, spin-polarised, 6 steps): 45 min on 32 vCPUs (AMD EPYC)"}, {"method": "HSE06, among a few collinear orders from r²SCAN's search", "program": "our DFT code", "qualified_as": {"magnetic order": "undecided"}, "values": {"magnetic order": "antiferromagnetic"}, "volume_above_measured_percent": 1.7, "vCPU_hours": 53, "longest_run": "Our DFT code, HSE06 relaxation (18 atoms, 32 k-points, spin-polarised, 5 steps): 65 min on 32 vCPUs (Intel Xeon)"}, {"method": "HSEsol, among a few collinear orders from r²SCAN's search", "program": "our DFT code", "qualified_as": {"magnetic order": "undecided"}, "values": {"magnetic order": "antiferromagnetic"}, "volume_above_measured_percent": -1.8, "vCPU_hours": 29, "longest_run": "Our DFT code, HSEsol relaxation (18 atoms, 32 k-points, spin-polarised, 6 steps): 28 min on 32 vCPUs (AMD EPYC)"}, {"method": "PBE0, among a few collinear orders from r²SCAN's search", "program": "our DFT code", "qualified_as": {"magnetic order": "undecided"}, "values": {"magnetic order": "antiferromagnetic"}, "volume_above_measured_percent": 1.7, "vCPU_hours": 26, "longest_run": "Our DFT code, PBE0 relaxation (18 atoms, 32 k-points, spin-polarised, 4 steps): 18 min on 32 vCPUs (AMD EPYC)"}, {"method": "r²SCAN0, among a few collinear orders from r²SCAN's search", "program": "our DFT code", "qualified_as": {"magnetic order": "undecided"}, "values": {"magnetic order": "antiferromagnetic"}, "volume_above_measured_percent": 1.0, "vCPU_hours": 26, "longest_run": "Our DFT code, r²SCAN0 relaxation (18 atoms, 32 k-points, spin-polarised, 4 steps): 21 min on 32 vCPUs (AMD EPYC)"}, {"method": "r²SCANh, among a few collinear orders from r²SCAN's search", "program": "our DFT code", "qualified_as": {"magnetic order": "undecided"}, "values": {"magnetic order": "antiferromagnetic"}, "volume_above_measured_percent": 0.9, "vCPU_hours": 50, "longest_run": "Our DFT code, r²SCANh relaxation (18 atoms, 32 k-points, spin-polarised, 4 steps): 59 min on 32 vCPUs (Intel Xeon)"}]}, "without_a_value": [{"methods": ["SCAN in VASP"], "why": "Our set-up doesn't run it."}, {"methods": ["revTPSS in VASP"], "why": "Our set-up doesn't run it."}, {"methods": ["MS2 in VASP"], "why": "Our set-up doesn't run it."}, {"methods": ["OFR2 in VASP"], "why": "Our set-up doesn't run it."}]}